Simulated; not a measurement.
{"formula": "SbSeI", "space_group": "Pnma", "property": "cell", "units": {"volume": "Å³ per atom", "a": "Å", "b": "Å", "c": "Å"}, "notes": ["The measured volume is a single paper's, mostly at room temperature, and other papers' can differ from it by 1 or 2%.", "A calculated cell leaves out zero-point and thermal expansion, unless its method names them.", "The starting structure is a measured one from the Crystallography Open Database, with 12 atoms in the primitive cell.", "A method without structure_from relaxed the crystal itself. Its time sums all of its runs on this crystal, with any search of magnetic orders. A method with structure_from starts from that ground state, whose runs its time leaves out, and so does one with relaxed_again_from, which then relaxes the crystal by its own method. Runs on elements and free atoms, which many crystals share, are mostly left out too. Machines differ, so like runs' times can differ severalfold. K-points are counted before symmetry."], "caution": "Some of these results are doubtful; see the notes after them.", "measured": [{"quantity": "volume", "value": 31.15, "conditions": "at an unlisted temperature", "source": "Ibanez et al., Journal of Solid State Chemistry, 1983; COD 1008204"}, {"quantity": "a", "value": 8.698, "conditions": "at an unlisted temperature", "source": "Ibanez et al., Journal of Solid State Chemistry, 1983; COD 1008204"}, {"quantity": "b", "value": 4.127, "conditions": "at an unlisted temperature", "source": "Ibanez et al., Journal of Solid State Chemistry, 1983; COD 1008204"}, {"quantity": "c", "value": 10.412, "conditions": "at an unlisted temperature", "source": "Ibanez et al., Journal of Solid State Chemistry, 1983; COD 1008204"}], "calculated": {"the local density approximation": [{"method": "LDA", "program": "our DFT code", "values": {"volume": 29.44, "a": 8.481, "b": 4.065, "c": 10.247}, "minus_measured": {"volume": -1.71, "a": -0.217, "b": -0.062, "c": -0.165}, "volume_above_measured_percent": -5.5, "vCPU_hours": 0.15, "longest_run": "Our DFT code, LDA relaxation (12 atoms, 36 k-points, 10 steps): 17 s on 4 vCPUs (AMD EPYC)"}], "GGAs": [{"method": "AM05", "program": "VASP 6.6.1", "caution": "Some of these results are doubtful; see the notes after them.", "values": {"volume": 34.77, "a": 8.786, "b": 4.107, "c": 11.563}, "minus_measured": {"volume": 3.62, "a": 0.088, "b": -0.02, "c": 1.151}, "volume_above_measured_percent": 11.6}, {"method": "BLYP", "program": "our DFT code", "caution": "Some of these results are doubtful; see the notes after them.", "values": {"volume": 54.22}, "minus_measured": {"volume": 23.07}, "volume_above_measured_percent": 74.1, "vCPU_hours": 0.19, "longest_run": "Our DFT code, BLYP relaxation (12 atoms, 36 k-points, 14 steps): 46 s on 4 vCPUs (AMD EPYC)"}, {"method": "PBE", "program": "VASP 6.6.1", "values": {"volume": 35.98, "a": 9.155, "b": 4.183, "c": 11.275}, "minus_measured": {"volume": 4.83, "a": 0.457, "b": 0.056, "c": 0.863}, "volume_above_measured_percent": 15.5}, {"method": "PBE", "program": "our DFT code", "values": {"volume": 36.13, "a": 9.07, "b": 4.182, "c": 11.431}, "minus_measured": {"volume": 4.98, "a": 0.372, "b": 0.055, "c": 1.019}, "volume_above_measured_percent": 16.0, "vCPU_hours": 0.14, "longest_run": "Our DFT code, PBE relaxation (12 atoms, 36 k-points, 12 steps): 27 s on 4 vCPUs (AMD EPYC)"}, {"method": "PBEsol", "program": "our DFT code", "values": {"volume": 30.83, "a": 8.619, "b": 4.092, "c": 10.489}, "minus_measured": {"volume": -0.32, "a": -0.079, "b": -0.035, "c": 0.077}, "volume_above_measured_percent": -1.0, "vCPU_hours": 0.15, "longest_run": "Our DFT code, PBEsol single point with band energies (12 atoms, 36 k-points, bands at 68 k-points): 28 s on 4 vCPUs (AMD EPYC)"}, {"method": "PBEsol", "program": "VASP 6.6.1", "values": {"volume": 30.87, "a": 8.6, "b": 4.096, "c": 10.515}, "minus_measured": {"volume": -0.28, "a": -0.098, "b": -0.031, "c": 0.103}, "volume_above_measured_percent": -0.9}, {"method": "revPBE", "program": "our DFT code", "caution": "Some of these results are doubtful; see the notes after them.", "values": {"volume": 54.93, "a": 12.15, "b": 4.283, "c": 12.666}, "minus_measured": {"volume": 23.78, "a": 3.452, "b": 0.156, "c": 2.254}, "volume_above_measured_percent": 76.4, "vCPU_hours": 0.22, "longest_run": "Our DFT code, revPBE relaxation (12 atoms, 36 k-points, 20 steps): 69 s on 4 vCPUs (AMD EPYC)"}, {"method": "RPBE", "program": "our DFT code", "caution": "Some of these results are doubtful; see the notes after them.", "values": {"volume": 51.14, "a": 11.689, "b": 4.296, "c": 12.221}, "minus_measured": {"volume": 19.99, "a": 2.991, "b": 0.169, "c": 1.809}, "volume_above_measured_percent": 64.2, "vCPU_hours": 0.17, "longest_run": "Our DFT code, RPBE relaxation (12 atoms, 36 k-points, 14 steps): 43 s on 4 vCPUs (AMD EPYC)"}], "GGAs with dispersion forces": [{"method": "BEEF-vdW", "program": "VASP 6.6.1", "values": {"volume": 36.64, "a": 9.267, "b": 4.229, "c": 11.218}, "minus_measured": {"volume": 5.49, "a": 0.569, "b": 0.102, "c": 0.806}, "volume_above_measured_percent": 17.6}, {"method": "optB86b-vdW", "program": "VASP 6.6.1", "values": {"volume": 31.69, "a": 8.725, "b": 4.138, "c": 10.532}, "minus_measured": {"volume": 0.54, "a": 0.027, "b": 0.011, "c": 0.12}, "volume_above_measured_percent": 1.7}, {"method": "optB88-vdW", "program": "VASP 6.6.1", "values": {"volume": 32.76, "a": 8.837, "b": 4.176, "c": 10.653}, "minus_measured": {"volume": 1.61, "a": 0.139, "b": 0.049, "c": 0.241}, "volume_above_measured_percent": 5.2}, {"method": "PBE+D3", "program": "our DFT code", "values": {"volume": 30.79, "a": 8.637, "b": 4.111, "c": 10.406}, "minus_measured": {"volume": -0.36, "a": -0.061, "b": -0.016, "c": -0.006}, "volume_above_measured_percent": -1.2, "vCPU_hours": 0.16, "longest_run": "Our DFT code, PBE+D3 single point with band energies (12 atoms, 36 k-points, bands at 67 k-points): 30 s on 4 vCPUs (AMD EPYC)"}, {"method": "rev-vdW-DF2", "program": "VASP 6.6.1", "values": {"volume": 31.84, "a": 8.742, "b": 4.146, "c": 10.542}, "minus_measured": {"volume": 0.69, "a": 0.044, "b": 0.019, "c": 0.13}, "volume_above_measured_percent": 2.2}, {"method": "revPBE+D3", "program": "our DFT code", "values": {"volume": 29.71, "a": 8.519, "b": 4.085, "c": 10.245}, "minus_measured": {"volume": -1.44, "a": -0.179, "b": -0.042, "c": -0.167}, "volume_above_measured_percent": -4.6, "vCPU_hours": 0.24, "longest_run": "Our DFT code, revPBE+D3 single point with band energies (12 atoms, 36 k-points, bands at 69 k-points): 31 s on 4 vCPUs (AMD EPYC)"}, {"method": "rVV10", "program": "VASP 6.6.1", "values": {"volume": 33.2, "a": 8.854, "b": 4.212, "c": 10.683}, "minus_measured": {"volume": 2.05, "a": 0.156, "b": 0.085, "c": 0.271}, "volume_above_measured_percent": 6.6}, {"method": "vdW-DF-cx", "program": "VASP 6.6.1", "values": {"volume": 30.77, "a": 8.621, "b": 4.108, "c": 10.426}, "minus_measured": {"volume": -0.38, "a": -0.077, "b": -0.019, "c": 0.014}, "volume_above_measured_percent": -1.2}, {"method": "vdW-DF2", "program": "VASP 6.6.1", "values": {"volume": 37.54, "a": 9.305, "b": 4.347, "c": 11.139}, "minus_measured": {"volume": 6.39, "a": 0.607, "b": 0.22, "c": 0.727}, "volume_above_measured_percent": 20.5}, {"method": "vdW-DF3-opt2", "program": "VASP 6.6.1", "values": {"volume": 31.44, "a": 8.696, "b": 4.137, "c": 10.486}, "minus_measured": {"volume": 0.29, "a": -0.002, "b": 0.01, "c": 0.074}, "volume_above_measured_percent": 0.9}], "meta-GGAs": [{"method": "LAK", "program": "VASP 6.6.1", "values": {"volume": 35.94, "a": 9.303, "b": 4.262, "c": 10.878}, "minus_measured": {"volume": 4.79, "a": 0.605, "b": 0.135, "c": 0.466}, "volume_above_measured_percent": 15.4}, {"method": "MS2", "program": "VASP 6.6.1", "values": {"volume": 32.9, "a": 8.859, "b": 4.136, "c": 10.776}, "minus_measured": {"volume": 1.75, "a": 0.161, "b": 0.009, "c": 0.364}, "volume_above_measured_percent": 5.6, "notes_on_the_results": {"notes": ["With the PAW file Sb_sv_GW, MS2's forces can be rough on this run's grid, so the atoms' positions and the cell may be slightly off, and with them the gap and its edges' k-points."]}}, {"method": "OFR2", "program": "VASP 6.6.1", "values": {"volume": 31.57, "a": 8.742, "b": 4.108, "c": 10.549}, "minus_measured": {"volume": 0.42, "a": 0.044, "b": -0.019, "c": 0.137}, "volume_above_measured_percent": 1.4}, {"method": "revTPSS", "program": "VASP 6.6.1", "values": {"volume": 32.14, "a": 8.763, "b": 4.124, "c": 10.671}, "minus_measured": {"volume": 0.99, "a": 0.065, "b": -0.003, "c": 0.259}, "volume_above_measured_percent": 3.2}, {"method": "r²SCAN", "program": "our DFT code", "values": {"volume": 33.88, "a": 9.069, "b": 4.172, "c": 10.745}, "minus_measured": {"volume": 2.73, "a": 0.371, "b": 0.045, "c": 0.333}, "volume_above_measured_percent": 8.8, "vCPU_hours": 0.55, "longest_run": "Our DFT code, r²SCAN relaxation (12 atoms, 36 k-points, 10 steps): 3.0 min on 4 vCPUs (Intel Xeon)"}, {"method": "r²SCAN", "program": "VASP 6.6.1", "values": {"volume": 34.05, "a": 9.051, "b": 4.17, "c": 10.827}, "minus_measured": {"volume": 2.9, "a": 0.353, "b": 0.043, "c": 0.415}, "volume_above_measured_percent": 9.3}, {"method": "r²SCAN", "program": "ABINIT 10.8.3", "values": {"volume": 33.91, "a": 9.025, "b": 4.169, "c": 10.816}, "minus_measured": {"volume": 2.76, "a": 0.327, "b": 0.042, "c": 0.404}, "volume_above_measured_percent": 8.9}, {"method": "r²SCAN+D3", "program": "our DFT code", "values": {"volume": 32.17, "a": 8.859, "b": 4.14, "c": 10.525}, "minus_measured": {"volume": 1.02, "a": 0.161, "b": 0.013, "c": 0.113}, "volume_above_measured_percent": 3.3, "vCPU_hours": 0.23, "longest_run": "Our DFT code, r²SCAN+D3 relaxation (12 atoms, 36 k-points, 10 steps): 25 s on 4 vCPUs (AMD EPYC)"}, {"method": "r²SCAN+D4", "program": "our DFT code", "values": {"volume": 32.5, "a": 8.915, "b": 4.149, "c": 10.544}, "minus_measured": {"volume": 1.35, "a": 0.217, "b": 0.022, "c": 0.132}, "volume_above_measured_percent": 4.4, "vCPU_hours": 0.22, "longest_run": "Our DFT code, r²SCAN+D4 relaxation (12 atoms, 36 k-points, 9 steps): 23 s on 4 vCPUs (AMD EPYC)"}, {"method": "r²SCAN+rVV10", "program": "our DFT code", "values": {"volume": 32.0, "a": 8.835, "b": 4.141, "c": 10.497}, "minus_measured": {"volume": 0.85, "a": 0.137, "b": 0.014, "c": 0.085}, "volume_above_measured_percent": 2.8, "vCPU_hours": 0.86, "longest_run": "Our DFT code, r²SCAN+rVV10 single point (12 atoms, 36 k-points, spin-polarised): 1.7 min on 4 vCPUs (Intel Xeon)"}, {"method": "r²SCAN-L", "program": "VASP 6.6.1", "values": {"volume": 33.97, "a": 9.033, "b": 4.171, "c": 10.82}, "minus_measured": {"volume": 2.82, "a": 0.335, "b": 0.044, "c": 0.408}, "volume_above_measured_percent": 9.1}, {"method": "SCAN", "program": "VASP 6.6.1", "values": {"volume": 33.34, "a": 8.915, "b": 4.15, "c": 10.813}, "minus_measured": {"volume": 2.19, "a": 0.217, "b": 0.023, "c": 0.401}, "volume_above_measured_percent": 7.0}], "hybrid functionals": [{"method": "B3LYP", "program": "our DFT code", "caution": "Some of these results are doubtful; see the notes after them.", "values": {"volume": 45.35, "a": 10.14, "b": 4.286, "c": 12.522}, "minus_measured": {"volume": 14.2, "a": 1.442, "b": 0.159, "c": 2.11}, "volume_above_measured_percent": 45.6, "vCPU_hours": 1.6, "longest_run": "Our DFT code, B3LYP relaxation (12 atoms, 12 k-points, 15 steps): 2.0 min on 16 vCPUs (AMD EPYC)"}, {"method": "HSE06", "program": "our DFT code", "values": {"volume": 34.77, "a": 9.128, "b": 4.158, "c": 10.994}, "minus_measured": {"volume": 3.62, "a": 0.43, "b": 0.031, "c": 0.582}, "volume_above_measured_percent": 11.6, "vCPU_hours": 3.8, "longest_run": "Our DFT code, HSE06 relaxation (12 atoms, 12 k-points, 9 steps): 6.3 min on 16 vCPUs (AMD EPYC)"}, {"method": "HSE06", "program": "VASP 6.6.1", "values": {"volume": 33.96, "a": 9.119, "b": 4.152, "c": 10.763}, "minus_measured": {"volume": 2.81, "a": 0.421, "b": 0.025, "c": 0.351}, "volume_above_measured_percent": 9.0}, {"method": "HSE06+D3", "program": "our DFT code", "values": {"volume": 29.49, "a": 8.507, "b": 4.065, "c": 10.234}, "minus_measured": {"volume": -1.66, "a": -0.191, "b": -0.062, "c": -0.178}, "volume_above_measured_percent": -5.3, "vCPU_hours": 3.0, "longest_run": "Our DFT code, HSE06+D3 relaxation (12 atoms, 20 k-points, 7 steps): 6.5 min on 16 vCPUs (AMD EPYC)"}, {"method": "HSEsol", "program": "our DFT code", "values": {"volume": 31.27, "a": 8.73, "b": 4.102, "c": 10.479}, "minus_measured": {"volume": 0.12, "a": 0.032, "b": -0.025, "c": 0.067}, "volume_above_measured_percent": 0.4, "vCPU_hours": 3.0, "longest_run": "Our DFT code, HSEsol relaxation (12 atoms, 12 k-points, 9 steps): 6.8 min on 16 vCPUs (AMD EPYC)"}, {"method": "PBE0", "program": "our DFT code", "values": {"volume": 34.57, "a": 9.106, "b": 4.155, "c": 10.963}, "minus_measured": {"volume": 3.42, "a": 0.408, "b": 0.028, "c": 0.551}, "volume_above_measured_percent": 11.0, "vCPU_hours": 0.93, "longest_run": "Our DFT code, PBE0 relaxation (12 atoms, 12 k-points, 9 steps): 99 s on 16 vCPUs (AMD EPYC)"}, {"method": "r²SCAN0", "program": "our DFT code", "values": {"volume": 33.57, "a": 9.057, "b": 4.154, "c": 10.705}, "minus_measured": {"volume": 2.42, "a": 0.359, "b": 0.027, "c": 0.293}, "volume_above_measured_percent": 7.8, "vCPU_hours": 0.76, "longest_run": "Our DFT code, r²SCAN0 single point with band energies (12 atoms, 32 k-points, bands at 4 k-points): 73 s on 16 vCPUs (AMD EPYC)"}, {"method": "r²SCANh", "program": "our DFT code", "values": {"volume": 33.81, "a": 9.069, "b": 4.167, "c": 10.736}, "minus_measured": {"volume": 2.66, "a": 0.371, "b": 0.04, "c": 0.324}, "volume_above_measured_percent": 8.6, "vCPU_hours": 0.7, "longest_run": "Our DFT code, r²SCANh relaxation (12 atoms, 12 k-points, 5 steps): 55 s on 16 vCPUs (AMD EPYC)"}]}, "notes_on_the_results": {"notes_on_several_methods": [{"methods": ["AM05", "BLYP", "revPBE", "RPBE", "B3LYP"], "note": "Its relaxation moved far from the starting structure, so its bonding may differ from the real crystal's."}, {"methods": ["BLYP", "revPBE", "RPBE", "B3LYP"], "note": "Its layers, chains or molecules are all but unbound in this functional, so its volume probably depends on where the relaxation stopped."}]}}